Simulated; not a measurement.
{"formula": "Fe2VSn", "space_group": "Fm-3m", "property": "cell", "units": {"volume": "Å³ per atom", "a": "Å"}, "notes": ["The measured volume is a single paper's, mostly at room temperature, and other papers' can differ from it by 1 or 2%.", "A calculated cell leaves out zero-point and thermal expansion, unless its method names them.", "The starting structure is a measured one from the Crystallography Open Database, with 4 atoms in the primitive cell.", "Each ground state has the lowest of a few collinear magnetic orders, which needn't be the real crystal's.", "A method without structure_from relaxed the crystal itself. Its time sums all of its runs on this crystal, with any search of magnetic orders. A method with structure_from starts from that ground state, whose runs its time leaves out, and so does one with relaxed_again_from, which then relaxes the crystal by its own method. Runs on elements and free atoms, which many crystals share, are mostly left out too. Machines differ, so like runs' times can differ severalfold. K-points are counted before symmetry."], "measured": [{"quantity": "volume", "value": 13.22, "conditions": "at an unlisted temperature", "source": "Buschow et al., Journal of Magnetism and Magnetic Materials 38, 1, 1983; COD 1523356"}, {"quantity": "a", "value": 5.959, "conditions": "at an unlisted temperature", "source": "Buschow et al., Journal of Magnetism and Magnetic Materials 38, 1, 1983; COD 1523356"}], "calculated": {"learned potentials": [{"method": "MACE-MPA-0 (a learned potential that was trained on PBE), at its own relaxed structure and not DFT's", "program": "UPET 0.3.1; MACE 0.3.16; ASE 3.30", "calculation": "a look by learned potentials", "values": {"volume": 13.28}, "minus_measured": {"volume": 0.06}, "vCPU_hours": 0.34, "longest_run": "The learned potentials MACE-MPA-0, PET-MAD, PET-OMat and PET-OMATPES, relaxation in each (20 atoms): 32 s on 4 vCPUs (Intel Xeon)", "time_is_shared_with": ["PET-OMATPES", "PET-OMat"]}, {"method": "PET-OMat (a learned potential that was trained on PBE), at its own relaxed structure and not DFT's", "program": "UPET 0.3.1; MACE 0.3.16; ASE 3.30", "calculation": "a look by learned potentials", "values": {"volume": 13.42}, "minus_measured": {"volume": 0.2}, "vCPU_hours": 0.34, "longest_run": "The learned potentials MACE-MPA-0, PET-MAD, PET-OMat and PET-OMATPES, relaxation in each (20 atoms): 32 s on 4 vCPUs (Intel Xeon)", "time_is_shared_with": ["PET-OMATPES", "MACE-MPA-0"]}, {"method": "PET-OMATPES (a learned potential that was trained on r²SCAN), at its own relaxed structure and not DFT's", "program": "UPET 0.3.1; MACE 0.3.16; ASE 3.30", "calculation": "a look by learned potentials", "values": {"volume": 14.62}, "minus_measured": {"volume": 1.4}, "vCPU_hours": 0.34, "longest_run": "The learned potentials MACE-MPA-0, PET-MAD, PET-OMat and PET-OMATPES, relaxation in each (20 atoms): 32 s on 4 vCPUs (Intel Xeon)", "time_is_shared_with": ["PET-OMat", "MACE-MPA-0"]}], "the local density approximation": [{"method": "LDA", "program": "our DFT code", "values": {"volume": 12.55, "a": 5.855}, "minus_measured": {"volume": -0.67, "a": -0.104}, "volume_above_measured_percent": -5.1, "magnetic_order": "antiferromagnetic", "vCPU_hours": 0.34, "longest_run": "Our DFT code, LDA relaxation (8 atoms, 360 k-points, spin-polarised, 6 steps): 23 s on 4 vCPUs (Intel Xeon)"}], "GGAs": [{"method": "AM05", "program": "VASP 6.6.1", "values": {"volume": 12.93, "a": 5.915}, "minus_measured": {"volume": -0.29, "a": -0.044}, "volume_above_measured_percent": -2.2, "magnetic_order": "antiferromagnetic"}, {"method": "BLYP", "program": "our DFT code", "values": {"volume": 14.26, "a": 6.111}, "minus_measured": {"volume": 1.04, "a": 0.152}, "volume_above_measured_percent": 7.8, "magnetic_order": "antiferromagnetic", "vCPU_hours": 0.33, "longest_run": "Our DFT code, BLYP relaxation (8 atoms, 294 k-points, spin-polarised, 7 steps): 25 s on 4 vCPUs (Intel Xeon)"}, {"method": "PBE", "program": "VASP 6.6.1", "values": {"volume": 13.62, "a": 6.017}, "minus_measured": {"volume": 0.4, "a": 0.058}, "volume_above_measured_percent": 3.0, "magnetic_order": "antiferromagnetic"}, {"method": "PBE", "program": "our DFT code", "values": {"volume": 13.62, "a": 6.017}, "minus_measured": {"volume": 0.4, "a": 0.058}, "volume_above_measured_percent": 3.0, "magnetic_order": "antiferromagnetic", "vCPU_hours": 0.33, "longest_run": "Our DFT code, PBE relaxation (8 atoms, 392 k-points, spin-polarised, 6 steps): 28 s on 4 vCPUs (Intel Xeon)"}, {"method": "PBEsol", "program": "our DFT code", "values": {"volume": 13.0, "a": 5.925}, "minus_measured": {"volume": -0.22, "a": -0.034}, "volume_above_measured_percent": -1.7, "magnetic_order": "antiferromagnetic", "vCPU_hours": 0.34, "longest_run": "Our DFT code, PBEsol single point (8 atoms, 768 k-points, spin-polarised): 21 s on 4 vCPUs (Intel Xeon)"}, {"method": "PBEsol", "program": "VASP 6.6.1", "values": {"volume": 13.01, "a": 5.926}, "minus_measured": {"volume": -0.21, "a": -0.033}, "volume_above_measured_percent": -1.7, "magnetic_order": "antiferromagnetic"}, {"method": "revPBE", "program": "our DFT code", "values": {"volume": 13.91, "a": 6.061}, "minus_measured": {"volume": 0.69, "a": 0.102}, "volume_above_measured_percent": 5.2, "magnetic_order": "antiferromagnetic", "vCPU_hours": 0.31, "longest_run": "Our DFT code, revPBE relaxation (8 atoms, 360 k-points, spin-polarised, 6 steps): 24 s on 4 vCPUs (Intel Xeon)"}, {"method": "RPBE", "program": "our DFT code", "values": {"volume": 14.03, "a": 6.078}, "minus_measured": {"volume": 0.81, "a": 0.119}, "volume_above_measured_percent": 6.1, "magnetic_order": "antiferromagnetic", "vCPU_hours": 0.31, "longest_run": "Our DFT code, RPBE single point (4 atoms, 8×8×8 k-mesh, spin-polarised, light settings): 36 s on 4 vCPUs (Intel Xeon)"}], "GGAs with dispersion forces": [{"method": "BEEF-vdW", "program": "VASP 6.6.1", "values": {"volume": 13.86, "a": 6.053}, "minus_measured": {"volume": 0.64, "a": 0.094}, "volume_above_measured_percent": 4.8, "magnetic_order": "antiferromagnetic"}, {"method": "optB86b-vdW", "program": "VASP 6.6.1", "values": {"volume": 13.27, "a": 5.966}, "minus_measured": {"volume": 0.05, "a": 0.007}, "volume_above_measured_percent": 0.3, "magnetic_order": "antiferromagnetic"}, {"method": "optB88-vdW", "program": "VASP 6.6.1", "values": {"volume": 13.51, "a": 6.002}, "minus_measured": {"volume": 0.29, "a": 0.043}, "volume_above_measured_percent": 2.2, "magnetic_order": "antiferromagnetic"}, {"method": "PBE+D3", "program": "our DFT code", "values": {"volume": 13.14, "a": 5.946}, "minus_measured": {"volume": -0.08, "a": -0.013}, "volume_above_measured_percent": -0.6, "magnetic_order": "antiferromagnetic", "vCPU_hours": 0.38, "longest_run": "Our DFT code, PBE+D3 relaxation (8 atoms, 392 k-points, spin-polarised, 7 steps): 29 s on 4 vCPUs (Intel Xeon)"}, {"method": "rev-vdW-DF2", "program": "VASP 6.6.1", "values": {"volume": 13.3, "a": 5.97}, "minus_measured": {"volume": 0.08, "a": 0.011}, "volume_above_measured_percent": 0.6, "magnetic_order": "antiferromagnetic"}, {"method": "revPBE+D3", "program": "our DFT code", "values": {"volume": 12.98, "a": 5.922}, "minus_measured": {"volume": -0.24, "a": -0.037}, "volume_above_measured_percent": -1.8, "magnetic_order": "antiferromagnetic", "vCPU_hours": 0.33, "longest_run": "Our DFT code, revPBE+D3 single point (8 atoms, 864 k-points, spin-polarised): 21 s on 4 vCPUs (Intel Xeon)"}, {"method": "rVV10", "program": "VASP 6.6.1", "values": {"volume": 13.77, "a": 6.039}, "minus_measured": {"volume": 0.55, "a": 0.08}, "volume_above_measured_percent": 4.1, "magnetic_order": "antiferromagnetic"}, {"method": "vdW-DF-cx", "program": "VASP 6.6.1", "values": {"volume": 13.09, "a": 5.939}, "minus_measured": {"volume": -0.13, "a": -0.02}, "volume_above_measured_percent": -1.0, "magnetic_order": "antiferromagnetic"}, {"method": "vdW-DF2", "program": "VASP 6.6.1", "values": {"volume": 14.59, "a": 6.157}, "minus_measured": {"volume": 1.37, "a": 0.198}, "volume_above_measured_percent": 10.3, "magnetic_order": "antiferromagnetic"}, {"method": "vdW-DF3-opt2", "program": "VASP 6.6.1", "values": {"volume": 13.25, "a": 5.962}, "minus_measured": {"volume": 0.03, "a": 0.003}, "volume_above_measured_percent": 0.2, "magnetic_order": "antiferromagnetic"}], "meta-GGAs": [{"method": "LAK", "program": "VASP 6.6.1", "values": {"volume": 15.86}, "minus_measured": {"volume": 2.64}, "volume_above_measured_percent": 19.9, "magnetic_order": "ferrimagnetic", "notes_on_the_results": {"notes": ["Its relaxed structure has space group I4/mmm."]}}, {"method": "r²SCAN", "program": "our DFT code", "values": {"volume": 13.76, "a": 6.038}, "minus_measured": {"volume": 0.54, "a": 0.079}, "volume_above_measured_percent": 4.0, "magnetic_order": "antiferromagnetic", "vCPU_hours": 0.35, "longest_run": "Our DFT code, r²SCAN single point (8 atoms, 768 k-points, spin-polarised): 29 s on 4 vCPUs (Intel Xeon)"}, {"method": "r²SCAN", "program": "VASP 6.6.1", "values": {"volume": 13.77, "a": 6.04}, "minus_measured": {"volume": 0.55, "a": 0.081}, "volume_above_measured_percent": 4.2, "magnetic_order": "antiferromagnetic"}, {"method": "r²SCAN", "program": "ABINIT 10.8.3", "values": {"volume": 13.78, "a": 6.041}, "minus_measured": {"volume": 0.56, "a": 0.082}, "volume_above_measured_percent": 4.2, "magnetic_order": "antiferromagnetic"}, {"method": "r²SCAN+D3", "program": "our DFT code", "values": {"volume": 13.52, "a": 6.003}, "minus_measured": {"volume": 0.3, "a": 0.044}, "volume_above_measured_percent": 2.2, "magnetic_order": "antiferromagnetic", "vCPU_hours": 0.31, "longest_run": "Our DFT code, r²SCAN+D3 single point (8 atoms, 768 k-points, spin-polarised): 32 s on 4 vCPUs (Intel Xeon)"}, {"method": "r²SCAN+D4", "program": "our DFT code", "values": {"volume": 13.63, "a": 6.019}, "minus_measured": {"volume": 0.41, "a": 0.06}, "volume_above_measured_percent": 3.1, "magnetic_order": "antiferromagnetic", "vCPU_hours": 0.28, "longest_run": "Our DFT code, r²SCAN+D4 single point (8 atoms, 256 k-points, spin-polarised, light settings): 14 s on 4 vCPUs (Intel Xeon)"}, {"method": "r²SCAN+rVV10", "program": "our DFT code", "values": {"volume": 13.6, "a": 6.015}, "minus_measured": {"volume": 0.38, "a": 0.056}, "volume_above_measured_percent": 2.8, "magnetic_order": "antiferromagnetic", "vCPU_hours": 0.38, "longest_run": "Our DFT code, r²SCAN+rVV10 single point (8 atoms, 256 k-points, spin-polarised, light settings): 26 s on 4 vCPUs (Intel Xeon)"}], "hybrid functionals": [{"method": "B3LYP", "program": "our DFT code", "values": {"volume": 14.57, "a": 6.155}, "minus_measured": {"volume": 1.35, "a": 0.196}, "volume_above_measured_percent": 10.2, "magnetic_order": "antiferromagnetic", "vCPU_hours": 7.7, "longest_run": "Our DFT code, B3LYP relaxation (8 atoms, 216 k-points, spin-polarised, 4 steps): 8.7 min on 16 vCPUs (AMD EPYC)"}, {"method": "HSE06", "program": "our DFT code", "values": {"volume": 14.25, "a": 6.109}, "minus_measured": {"volume": 1.03, "a": 0.15}, "volume_above_measured_percent": 7.7, "magnetic_order": "antiferromagnetic", "vCPU_hours": 6.9, "longest_run": "Our DFT code, HSE06 relaxation (8 atoms, 216 k-points, spin-polarised, 5 steps): 14 min on 16 vCPUs (Intel Xeon)"}, {"method": "HSE06+D3", "program": "our DFT code", "values": {"volume": 13.53, "a": 6.004}, "minus_measured": {"volume": 0.31, "a": 0.045}, "volume_above_measured_percent": 2.3, "magnetic_order": "antiferromagnetic", "vCPU_hours": 5.1, "longest_run": "Our DFT code, HSE06+D3 relaxation (8 atoms, 216 k-points, spin-polarised, 4 steps): 7.3 min on 16 vCPUs (AMD EPYC)"}, {"method": "HSEsol", "program": "our DFT code", "values": {"volume": 13.72, "a": 6.032}, "minus_measured": {"volume": 0.5, "a": 0.073}, "volume_above_measured_percent": 3.7, "magnetic_order": "antiferromagnetic", "vCPU_hours": 6.3, "longest_run": "Our DFT code, HSEsol relaxation (8 atoms, 216 k-points, spin-polarised, 4 steps): 12 min on 16 vCPUs (AMD EPYC)"}, {"method": "PBE0", "program": "our DFT code", "values": {"volume": 14.19, "a": 6.101}, "minus_measured": {"volume": 0.97, "a": 0.142}, "volume_above_measured_percent": 7.3, "magnetic_order": "antiferromagnetic", "vCPU_hours": 9.1, "longest_run": "Our DFT code, PBE0 relaxation (8 atoms, 216 k-points, spin-polarised, 3 steps): 11 min on 16 vCPUs (AMD EPYC)"}, {"method": "r²SCAN0", "program": "our DFT code", "values": {"volume": 15.25, "a": 6.249}, "minus_measured": {"volume": 2.03, "a": 0.29}, "volume_above_measured_percent": 15.3, "magnetic_order": "ferrimagnetic", "vCPU_hours": 15, "longest_run": "Our DFT code, r²SCAN0 relaxation (8 atoms, 216 k-points, spin-polarised, 4 steps): 23 min on 16 vCPUs (AMD EPYC)"}, {"method": "r²SCANh", "program": "our DFT code", "values": {"volume": 14.01, "a": 6.074}, "minus_measured": {"volume": 0.79, "a": 0.115}, "volume_above_measured_percent": 5.9, "magnetic_order": "antiferromagnetic", "vCPU_hours": 4.8, "longest_run": "Our DFT code, r²SCANh relaxation (8 atoms, 216 k-points, spin-polarised, 3 steps): 6.5 min on 16 vCPUs (AMD EPYC)"}]}, "without_a_value": [{"methods": ["PBE+U in our DFT code"], "why": "Our set-up doesn't run it: PBE+U's Hubbard U and elements' energies were fitted to oxides, and don't hold in an alloy."}, {"methods": ["SCAN in VASP"], "why": "Our set-up doesn't run it."}, {"methods": ["revTPSS in VASP"], "why": "Our set-up doesn't run it."}, {"methods": ["MS2 in VASP"], "why": "It gave no result. The electrons did not reach self-consistency."}, {"methods": ["r²SCAN-L in VASP"], "why": "Our set-up doesn't run it."}, {"methods": ["OFR2 in VASP"], "why": "It gave no result. The electrons settled in another state when the bands were calculated."}]}